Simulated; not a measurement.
{"formula": "Cu4O3", "space_group": "I4_1/amd", "property": "cell", "units": {"volume": "Å³ per atom", "a": "Å", "c": "Å"}, "notes": ["The measured volume is a single paper's, mostly at room temperature, and other papers' can differ from it by 1 or 2%.", "A calculated cell leaves out zero-point and thermal expansion, unless its method names them.", "The starting structure is a measured one from the Crystallography Open Database, with 14 atoms in the primitive cell.", "The ground states with a U are in r²SCAN+U (U = 3 eV on Cu).", "Each ground state has the lowest of a few collinear magnetic orders, which needn't be the real crystal's.", "A method without structure_from relaxed the crystal itself. Its time sums all of its runs on this crystal, with any search of magnetic orders. A method with structure_from starts from that ground state, whose runs its time leaves out, and so does one with relaxed_again_from, which then relaxes the crystal by its own method. Runs on elements and free atoms, which many crystals share, are mostly left out too. Machines differ, so like runs' times can differ severalfold. K-points are counted before symmetry."], "notes_on_several_methods": [{"methods": ["LDA", "AM05", "BLYP", "PBE", "PBEsol", "revPBE", "RPBE", "BEEF-vdW", "optB86b-vdW", "optB88-vdW", "PBE+D3", "rev-vdW-DF2", "revPBE+D3", "rVV10", "vdW-DF-cx", "vdW-DF2", "vdW-DF3-opt2"], "note": "The ground state's runs didn't search the filling of the open d or f shell, so a state of lower energy, perhaps with a gap, may have been missed."}], "measured": [{"quantity": "volume", "value": 12.09, "conditions": "at an unlisted temperature", "source": "O’Keeffe and Bovin, American Mineralogist 63, 180, 1978; COD 9000603"}, {"quantity": "a", "value": 5.837, "conditions": "at an unlisted temperature", "source": "O’Keeffe and Bovin, American Mineralogist 63, 180, 1978; COD 9000603"}, {"quantity": "c", "value": 9.932, "conditions": "at an unlisted temperature", "source": "O’Keeffe and Bovin, American Mineralogist 63, 180, 1978; COD 9000603"}], "calculated": {"the local density approximation": [{"method": "LDA", "program": "our DFT code", "values": {"volume": 11.28, "a": 5.725, "c": 9.637}, "minus_measured": {"volume": -0.81, "a": -0.112, "c": -0.295}, "volume_above_measured_percent": -6.7, "magnetic_order": "ferromagnetic, undecided", "vCPU_hours": 1.1, "longest_run": "Our DFT code, LDA single point (28 atoms, 100 k-points, spin-polarised, light settings): 1.7 min on 4 vCPUs (AMD EPYC)"}], "GGAs": [{"method": "AM05", "program": "VASP 6.6.1", "values": {"volume": 11.83, "a": 5.837, "c": 9.723}, "minus_measured": {"volume": -0.26, "a": 0.0, "c": -0.209}, "volume_above_measured_percent": -2.1, "magnetic_order": "ferromagnetic, undecided"}, {"method": "BLYP", "program": "our DFT code", "values": {"volume": 12.9, "a": 6.032, "c": 9.926}, "minus_measured": {"volume": 0.81, "a": 0.195, "c": -0.006}, "volume_above_measured_percent": 6.7, "magnetic_order": "antiferromagnetic", "vCPU_hours": 2.5, "longest_run": "Our DFT code, BLYP single point with band energies (28 atoms, 256 k-points, bands at 123 k-points, spin-polarised): 92 s on 16 vCPUs (AMD EPYC)"}, {"method": "PBE", "program": "VASP 6.6.1", "values": {"volume": 12.38, "a": 5.926, "c": 9.87}, "minus_measured": {"volume": 0.29, "a": 0.089, "c": -0.062}, "volume_above_measured_percent": 2.4, "magnetic_order": "antiferromagnetic"}, {"method": "PBE", "program": "our DFT code", "values": {"volume": 12.35, "a": 5.923, "c": 9.856}, "minus_measured": {"volume": 0.26, "a": 0.086, "c": -0.076}, "volume_above_measured_percent": 2.2, "magnetic_order": "antiferromagnetic", "vCPU_hours": 2.8, "longest_run": "Our DFT code, PBE single point with band energies (28 atoms, 300 k-points, bands at 124 k-points, spin-polarised): 86 s on 16 vCPUs (AMD EPYC)"}, {"method": "PBEsol", "program": "our DFT code", "values": {"volume": 11.72, "a": 5.8, "c": 9.755}, "minus_measured": {"volume": -0.37, "a": -0.037, "c": -0.177}, "volume_above_measured_percent": -3.0, "magnetic_order": "antiferromagnetic", "vCPU_hours": 2.8, "longest_run": "Our DFT code, PBEsol relaxation (28 atoms, 300 k-points, spin-polarised, 4 steps): 1.9 min on 16 vCPUs (Intel Xeon)"}, {"method": "PBEsol", "program": "VASP 6.6.1", "values": {"volume": 11.76, "a": 5.804, "c": 9.775}, "minus_measured": {"volume": -0.33, "a": -0.033, "c": -0.157}, "volume_above_measured_percent": -2.7, "magnetic_order": "antiferromagnetic"}, {"method": "revPBE", "program": "our DFT code", "values": {"volume": 12.7, "a": 5.989, "c": 9.912}, "minus_measured": {"volume": 0.61, "a": 0.152, "c": -0.02}, "volume_above_measured_percent": 5.1, "magnetic_order": "antiferromagnetic", "vCPU_hours": 2.6, "longest_run": "Our DFT code, revPBE single point with band energies (28 atoms, 256 k-points, bands at 123 k-points, spin-polarised): 2.6 min on 16 vCPUs (Intel Xeon)"}, {"method": "RPBE", "program": "our DFT code", "values": {"volume": 12.83, "a": 6.015, "c": 9.934}, "minus_measured": {"volume": 0.74, "a": 0.178, "c": 0.002}, "volume_above_measured_percent": 6.2, "magnetic_order": "antiferromagnetic", "vCPU_hours": 2.8, "longest_run": "Our DFT code, RPBE single point with band energies (28 atoms, 256 k-points, bands at 123 k-points, spin-polarised): 3.2 min on 16 vCPUs (Intel Xeon)"}], "GGAs with dispersion forces": [{"method": "BEEF-vdW", "program": "VASP 6.6.1", "values": {"volume": 12.71, "a": 5.983, "c": 9.943}, "minus_measured": {"volume": 0.62, "a": 0.146, "c": 0.011}, "volume_above_measured_percent": 5.2, "magnetic_order": "antiferromagnetic"}, {"method": "optB86b-vdW", "program": "VASP 6.6.1", "values": {"volume": 12.06, "a": 5.85, "c": 9.869}, "minus_measured": {"volume": -0.03, "a": 0.013, "c": -0.063}, "volume_above_measured_percent": -0.2, "magnetic_order": "antiferromagnetic"}, {"method": "optB88-vdW", "program": "VASP 6.6.1", "values": {"volume": 12.25, "a": 5.886, "c": 9.898}, "minus_measured": {"volume": 0.16, "a": 0.049, "c": -0.034}, "volume_above_measured_percent": 1.3, "magnetic_order": "antiferromagnetic"}, {"method": "PBE+D3", "program": "our DFT code", "values": {"volume": 11.97, "a": 5.83, "c": 9.859}, "minus_measured": {"volume": -0.12, "a": -0.007, "c": -0.073}, "volume_above_measured_percent": -0.9, "magnetic_order": "antiferromagnetic", "vCPU_hours": 3.4, "longest_run": "Our DFT code, PBE+D3 single point with band energies (28 atoms, 300 k-points, bands at 124 k-points, spin-polarised): 2.5 min on 16 vCPUs (Intel Xeon)"}, {"method": "rev-vdW-DF2", "program": "VASP 6.6.1", "values": {"volume": 12.12, "a": 5.867, "c": 9.863}, "minus_measured": {"volume": 0.03, "a": 0.03, "c": -0.069}, "volume_above_measured_percent": 0.3, "magnetic_order": "antiferromagnetic"}, {"method": "revPBE+D3", "program": "our DFT code", "values": {"volume": 11.92, "a": 5.797, "c": 9.929}, "minus_measured": {"volume": -0.17, "a": -0.04, "c": -0.003}, "volume_above_measured_percent": -1.4, "magnetic_order": "antiferromagnetic", "vCPU_hours": 2.3, "longest_run": "Our DFT code, revPBE+D3 single point with band energies (28 atoms, 300 k-points, bands at 139 k-points, spin-polarised): 2.8 min on 16 vCPUs (Intel Xeon)"}, {"method": "rVV10", "program": "VASP 6.6.1", "values": {"volume": 12.5, "a": 5.933, "c": 9.942}, "minus_measured": {"volume": 0.41, "a": 0.096, "c": 0.01}, "volume_above_measured_percent": 3.4, "magnetic_order": "antiferromagnetic"}, {"method": "vdW-DF-cx", "program": "VASP 6.6.1", "values": {"volume": 11.89, "a": 5.815, "c": 9.845}, "minus_measured": {"volume": -0.2, "a": -0.022, "c": -0.087}, "volume_above_measured_percent": -1.6, "magnetic_order": "antiferromagnetic"}, {"method": "vdW-DF2", "program": "VASP 6.6.1", "values": {"volume": 13.3, "a": 6.087, "c": 10.054}, "minus_measured": {"volume": 1.21, "a": 0.25, "c": 0.122}, "volume_above_measured_percent": 10.1, "magnetic_order": "antiferromagnetic"}, {"method": "vdW-DF3-opt2", "program": "VASP 6.6.1", "values": {"volume": 12.06, "a": 5.854, "c": 9.851}, "minus_measured": {"volume": -0.03, "a": 0.017, "c": -0.081}, "volume_above_measured_percent": -0.2, "magnetic_order": "antiferromagnetic"}], "meta-GGAs": [{"method": "LAK", "program": "VASP 6.6.1", "values": {"volume": 12.46, "a": 5.923, "c": 9.949}, "minus_measured": {"volume": 0.37, "a": 0.086, "c": 0.017}, "volume_above_measured_percent": 3.1, "magnetic_order": "antiferromagnetic"}, {"method": "MS2", "program": "VASP 6.6.1", "values": {"volume": 11.83, "a": 5.803, "c": 9.836}, "minus_measured": {"volume": -0.26, "a": -0.034, "c": -0.096}, "volume_above_measured_percent": -2.1, "magnetic_order": "antiferromagnetic"}, {"method": "revTPSS", "program": "VASP 6.6.1", "values": {"volume": 11.87, "a": 5.793, "c": 9.9}, "minus_measured": {"volume": -0.22, "a": -0.044, "c": -0.032}, "volume_above_measured_percent": -1.8, "magnetic_order": "antiferromagnetic"}, {"method": "r²SCAN", "program": "our DFT code", "values": {"volume": 11.83, "a": 5.799, "c": 9.846}, "minus_measured": {"volume": -0.26, "a": -0.038, "c": -0.086}, "volume_above_measured_percent": -2.1, "magnetic_order": "antiferromagnetic", "vCPU_hours": 1.7, "longest_run": "Our DFT code, r²SCAN single point (28 atoms, 100 k-points, spin-polarised, light settings): 2.3 min on 4 vCPUs (Intel Xeon Platinum 8488C)"}, {"method": "r²SCAN", "program": "VASP 6.6.1", "values": {"volume": 11.82, "a": 5.797, "c": 9.851}, "minus_measured": {"volume": -0.27, "a": -0.04, "c": -0.081}, "volume_above_measured_percent": -2.2, "magnetic_order": "antiferromagnetic"}, {"method": "r²SCAN+D3", "program": "our DFT code", "values": {"volume": 11.66, "a": 5.76, "c": 9.844}, "minus_measured": {"volume": -0.43, "a": -0.077, "c": -0.088}, "volume_above_measured_percent": -3.5, "magnetic_order": "antiferromagnetic", "vCPU_hours": 2.0, "longest_run": "Our DFT code, r²SCAN+D3 single point with band energies (28 atoms, 128 k-points, bands at 102 k-points, spin-polarised): 2.3 min on 16 vCPUs (Intel Xeon)"}, {"method": "r²SCAN+D4", "program": "our DFT code", "values": {"volume": 11.71, "a": 5.772, "c": 9.839}, "minus_measured": {"volume": -0.38, "a": -0.065, "c": -0.093}, "volume_above_measured_percent": -3.1, "magnetic_order": "antiferromagnetic", "vCPU_hours": 1.8, "longest_run": "Our DFT code, r²SCAN+D4 single point with band energies (28 atoms, 128 k-points, bands at 102 k-points, spin-polarised): 74 s on 16 vCPUs (AMD EPYC)"}, {"method": "r²SCAN+rVV10", "program": "our DFT code", "values": {"volume": 11.69, "a": 5.765, "c": 9.849}, "minus_measured": {"volume": -0.4, "a": -0.072, "c": -0.083}, "volume_above_measured_percent": -3.3, "magnetic_order": "antiferromagnetic", "vCPU_hours": 1.8, "longest_run": "Our DFT code, r²SCAN+rVV10 single point with band energies (28 atoms, 128 k-points, bands at 102 k-points, spin-polarised): 59 s on 16 vCPUs (AMD EPYC)"}, {"method": "SCAN", "program": "VASP 6.6.1", "values": {"volume": 11.75, "a": 5.784, "c": 9.831}, "minus_measured": {"volume": -0.34, "a": -0.053, "c": -0.101}, "volume_above_measured_percent": -2.8, "magnetic_order": "antiferromagnetic"}], "functionals with a Hubbard U": [{"method": "r²SCAN+U", "program": "our DFT code", "values": {"volume": 11.9, "a": 5.789, "c": 9.942}, "minus_measured": {"volume": -0.19, "a": -0.048, "c": 0.01}, "volume_above_measured_percent": -1.5, "magnetic_order": "antiferromagnetic", "vCPU_hours": 1.7, "longest_run": "Our DFT code, r²SCAN+U search for the lowest filling of the orbitals (28 atoms, 8 k-points, spin-polarised, light settings): 2.6 min on 4 vCPUs (AMD EPYC 7571)"}], "hybrid functionals": [{"method": "B3LYP", "program": "our DFT code", "values": {"volume": 12.43, "a": 5.925, "c": 9.912}, "minus_measured": {"volume": 0.34, "a": 0.088, "c": -0.02}, "volume_above_measured_percent": 2.9, "magnetic_order": "antiferromagnetic", "vCPU_hours": 11, "longest_run": "Our DFT code, B3LYP single point (28 atoms, 32 k-points, spin-polarised): 7.2 min on 32 vCPUs (AMD EPYC)"}, {"method": "HSE06", "program": "our DFT code", "values": {"volume": 12.02, "a": 5.84, "c": 9.865}, "minus_measured": {"volume": -0.07, "a": 0.003, "c": -0.067}, "volume_above_measured_percent": -0.6, "magnetic_order": "antiferromagnetic", "vCPU_hours": 11, "longest_run": "Our DFT code, HSE06 single point (28 atoms, 32 k-points, spin-polarised): 8.3 min on 32 vCPUs (AMD EPYC)"}, {"method": "HSE06+D3", "program": "our DFT code", "values": {"volume": 11.63, "a": 5.751, "c": 9.841}, "minus_measured": {"volume": -0.46, "a": -0.086, "c": -0.091}, "volume_above_measured_percent": -3.8, "magnetic_order": "antiferromagnetic", "vCPU_hours": 7.9, "longest_run": "Our DFT code, HSE06+D3 single point (28 atoms, 32 k-points, spin-polarised): 3.9 min on 32 vCPUs (AMD EPYC)"}, {"method": "HSEsol", "program": "our DFT code", "values": {"volume": 11.59, "a": 5.761, "c": 9.78}, "minus_measured": {"volume": -0.5, "a": -0.076, "c": -0.152}, "volume_above_measured_percent": -4.1, "magnetic_order": "antiferromagnetic", "vCPU_hours": 25, "longest_run": "Our DFT code, HSEsol relaxation (28 atoms, 32 k-points, spin-polarised, 5 steps): 19 min on 32 vCPUs (Intel Xeon)"}, {"method": "PBE0", "program": "our DFT code", "values": {"volume": 12.0, "a": 5.837, "c": 9.865}, "minus_measured": {"volume": -0.09, "a": 0.0, "c": -0.067}, "volume_above_measured_percent": -0.7, "magnetic_order": "antiferromagnetic", "vCPU_hours": 11, "longest_run": "Our DFT code, PBE0 single point (28 atoms, 32 k-points, spin-polarised): 5.8 min on 32 vCPUs (Intel Xeon)"}, {"method": "r²SCAN0", "program": "our DFT code", "values": {"volume": 11.74, "a": 5.777, "c": 9.855}, "minus_measured": {"volume": -0.35, "a": -0.06, "c": -0.077}, "volume_above_measured_percent": -2.8, "magnetic_order": "antiferromagnetic, undecided", "vCPU_hours": 12, "longest_run": "Our DFT code, r²SCAN0 single point (28 atoms, 32 k-points, spin-polarised): 8.4 min on 32 vCPUs (AMD EPYC)"}, {"method": "r²SCANh", "program": "our DFT code", "values": {"volume": 11.78, "a": 5.787, "c": 9.849}, "minus_measured": {"volume": -0.31, "a": -0.05, "c": -0.083}, "volume_above_measured_percent": -2.5, "magnetic_order": "antiferromagnetic", "vCPU_hours": 11, "longest_run": "Our DFT code, r²SCANh single point (28 atoms, 32 k-points, spin-polarised): 5.1 min on 32 vCPUs (Intel Xeon)"}]}, "without_a_value": [{"methods": ["r²SCAN-L in VASP"], "why": "Our set-up doesn't run it."}, {"methods": ["OFR2 in VASP"], "why": "Our set-up doesn't run it."}]}